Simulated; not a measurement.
{"formula": "SrO", "space_group": "Fm-3m", "property": "formation and cohesive energy", "units": {"formation energy": "eV per atom", "cohesive energy": "eV per atom"}, "notes": ["A measured enthalpy of formation is usually for about 298 K, and from the elements in their standard states. It includes zero-point motion and the heat that the compound and its elements take up from 0 K, which a calculated formation energy leaves out.", "A measured cohesive energy includes spin–orbit coupling, which usually lowers it, and which matters only with heavier elements. Zero-point motion, which a calculated one leaves out, lowers it too, unless that has been taken out.", "The measured volume is a single paper's, mostly at room temperature, and other papers' can differ from it by 1 or 2%.", "The starting structure is a measured one from the Crystallography Open Database, with 2 atoms in the primitive cell.", "A method without structure_from relaxed the crystal itself. Its time sums all of its runs on this crystal, with any search of magnetic orders. A method with structure_from starts from that ground state, whose runs its time leaves out, and so does one with relaxed_again_from, which then relaxes the crystal by its own method. Runs on elements and free atoms, which many crystals share, are mostly left out too. Machines differ, so like runs' times can differ severalfold. K-points are counted before symmetry."], "measured": [{"quantity": "enthalpy of formation", "value": -3.068, "conditions": "at room temperature, taken here to be of the form with space group Fm-3m", "source": "quoted by Friedrich et al., arXiv:1811.08952, 2018"}, {"quantity": "cohesive energy", "value": 5.18, "conditions": "with the zero-point motion left in, extrapolated to 0 K, from enthalpies of formation and atomisation", "source": "assessed by Santana et al., arXiv:1608.06321, 2016"}], "calculated": {"learned potentials": [{"method": "MACE-MPA-0 (a learned potential that was trained on PBE), at its own relaxed structure and not DFT's", "program": "UPET 0.3.1; MACE 0.3.16; ASE 3.30", "values": {"formation energy": -2.682}, "minus_measured": {"formation energy": 0.386}, "vCPU_hours": 0.21, "longest_run": "The learned potentials MACE-MPA-0, PET-MAD, PET-OMat and PET-OMATPES, relaxation in each (8 atoms): 48 s on 4 vCPUs (AMD EPYC)", "time_is_shared_with": ["PET-MAD", "PET-OMATPES", "PET-OMat"]}, {"method": "PET-MAD (a learned potential that was trained on r²SCAN), at its own relaxed structure and not DFT's", "program": "UPET 0.3.1; MACE 0.3.16; ASE 3.30", "values": {"formation energy": -2.997}, "minus_measured": {"formation energy": 0.071}, "vCPU_hours": 0.21, "longest_run": "The learned potentials MACE-MPA-0, PET-MAD, PET-OMat and PET-OMATPES, relaxation in each (8 atoms): 48 s on 4 vCPUs (AMD EPYC)", "time_is_shared_with": ["PET-OMATPES", "PET-OMat", "MACE-MPA-0"]}, {"method": "PET-OMat (a learned potential that was trained on PBE), at its own relaxed structure and not DFT's", "program": "UPET 0.3.1; MACE 0.3.16; ASE 3.30", "values": {"formation energy": -2.728}, "minus_measured": {"formation energy": 0.34}, "vCPU_hours": 0.21, "longest_run": "The learned potentials MACE-MPA-0, PET-MAD, PET-OMat and PET-OMATPES, relaxation in each (8 atoms): 48 s on 4 vCPUs (AMD EPYC)", "time_is_shared_with": ["PET-MAD", "PET-OMATPES", "MACE-MPA-0"]}, {"method": "PET-OMATPES (a learned potential that was trained on r²SCAN), at its own relaxed structure and not DFT's", "program": "UPET 0.3.1; MACE 0.3.16; ASE 3.30", "values": {"formation energy": -2.968}, "minus_measured": {"formation energy": 0.1}, "vCPU_hours": 0.21, "longest_run": "The learned potentials MACE-MPA-0, PET-MAD, PET-OMat and PET-OMATPES, relaxation in each (8 atoms): 48 s on 4 vCPUs (AMD EPYC)", "time_is_shared_with": ["PET-MAD", "PET-OMat", "MACE-MPA-0"]}], "the local density approximation": [{"method": "LDA", "program": "our DFT code", "notes": ["Its PAW files were made for PBE, and in tests two programs' LDA formation energies typically differed by 0.01 eV per atom, and by 0.02 in oxides."], "values": {"formation energy": -3.079}, "minus_measured": {"formation energy": -0.011}, "volume_above_measured_percent": -5.5, "vCPU_hours": 0.0067, "longest_run": "Our DFT code, LDA relaxation (2 atoms, 7×7×7 k-mesh, 4 steps): 2 s on 4 vCPUs (Intel Xeon)"}], "GGAs": [{"method": "BLYP", "program": "our DFT code", "values": {"formation energy": -2.893}, "minus_measured": {"formation energy": 0.175}, "volume_above_measured_percent": 5.1, "vCPU_hours": 0.0078, "longest_run": "Our DFT code, BLYP relaxation (2 atoms, 7×7×7 k-mesh, 7 steps): 2 s on 4 vCPUs (Intel Xeon)"}, {"method": "PBE", "program": "VASP 6.6.1", "values": {"formation energy": -2.72}, "minus_measured": {"formation energy": 0.348}, "volume_above_measured_percent": 2.1}, {"method": "PBE", "program": "our DFT code", "values": {"formation energy": -2.719}, "minus_measured": {"formation energy": 0.349}, "volume_above_measured_percent": 2.0, "vCPU_hours": 0.0078, "longest_run": "Our DFT code, PBE relaxation (2 atoms, 7×7×7 k-mesh, 5 steps): 2 s on 4 vCPUs (Intel Xeon)"}, {"method": "PBEsol", "program": "our DFT code", "values": {"formation energy": -2.809}, "minus_measured": {"formation energy": 0.259}, "volume_above_measured_percent": -2.2, "vCPU_hours": 0.0067, "longest_run": "Our DFT code, PBEsol relaxation (2 atoms, 7×7×7 k-mesh, 5 steps): 2 s on 4 vCPUs (Intel Xeon)"}, {"method": "PBEsol", "program": "VASP 6.6.1", "values": {"formation energy": -2.813}, "minus_measured": {"formation energy": 0.255}, "volume_above_measured_percent": -1.9}, {"method": "revPBE", "program": "our DFT code", "values": {"formation energy": -2.564}, "minus_measured": {"formation energy": 0.504}, "volume_above_measured_percent": 4.7, "vCPU_hours": 0.0078, "longest_run": "Our DFT code, revPBE relaxation (2 atoms, 7×7×7 k-mesh, 5 steps): 2 s on 4 vCPUs (Intel Xeon)", "notes_on_the_results": {"notes": ["Its formation energy is from fcc Sr (space group Fm-3m, ferromagnetic in revPBE, unlike the real metal) and O₂ molecules."]}}, {"method": "RPBE", "program": "our DFT code", "notes": ["Its formation energy is from fcc Sr (space group Fm-3m, ferromagnetic in RPBE, unlike the real metal) and O₂ molecules."], "values": {"formation energy": -2.544}, "minus_measured": {"formation energy": 0.524}, "volume_above_measured_percent": 5.7, "vCPU_hours": 0.0078, "longest_run": "Our DFT code, RPBE relaxation (2 atoms, 7×7×7 k-mesh, 5 steps): 2 s on 4 vCPUs (Intel Xeon)"}], "GGAs with dispersion forces": [{"method": "BEEF-vdW", "program": "VASP 6.6.1", "values": {"formation energy": -2.827}, "minus_measured": {"formation energy": 0.241}, "volume_above_measured_percent": 3.6}, {"method": "optB86b-vdW", "program": "VASP 6.6.1", "values": {"formation energy": -2.963}, "minus_measured": {"formation energy": 0.105}, "volume_above_measured_percent": -0.4}, {"method": "optB88-vdW", "program": "VASP 6.6.1", "values": {"formation energy": -3.064}, "minus_measured": {"formation energy": 0.004}, "volume_above_measured_percent": 0.2}, {"method": "PBE+D3", "program": "our DFT code", "values": {"formation energy": -2.858}, "minus_measured": {"formation energy": 0.21}, "volume_above_measured_percent": -0.7, "vCPU_hours": 0.0089, "longest_run": "Our DFT code, PBE+D3 single point with band energies (2 atoms, 7×7×7 k-mesh, bands at 68 k-points): 2 s on 4 vCPUs (Intel Xeon)"}, {"method": "rev-vdW-DF2", "program": "VASP 6.6.1", "values": {"formation energy": -2.947}, "minus_measured": {"formation energy": 0.121}, "volume_above_measured_percent": -0.4}, {"method": "revPBE+D3", "program": "our DFT code", "values": {"formation energy": -2.82}, "minus_measured": {"formation energy": 0.248}, "volume_above_measured_percent": -0.3, "vCPU_hours": 0.01, "longest_run": "Our DFT code, revPBE+D3 relaxation (2 atoms, 7×7×7 k-mesh, 4 steps): 2 s on 4 vCPUs (Intel Xeon)"}, {"method": "rVV10", "program": "VASP 6.6.1", "values": {"formation energy": -2.975}, "minus_measured": {"formation energy": 0.093}, "volume_above_measured_percent": 2.1}, {"method": "vdW-DF-cx", "program": "VASP 6.6.1", "values": {"formation energy": -2.905}, "minus_measured": {"formation energy": 0.163}, "volume_above_measured_percent": -1.4}, {"method": "vdW-DF2", "program": "VASP 6.6.1", "values": {"formation energy": -3.132}, "minus_measured": {"formation energy": -0.064}, "volume_above_measured_percent": 6.3}, {"method": "vdW-DF3-opt2", "program": "VASP 6.6.1", "values": {"formation energy": -2.981}, "minus_measured": {"formation energy": 0.087}, "volume_above_measured_percent": -0.8}, {"method": "BEEF-vdW, with its ensemble's spread", "program": "VASP 6.6.1", "relaxed_again_from": "r²SCAN", "uncertainty_of_the_calculation": {"formation energy": 0.37}, "values": {"formation energy": -2.827}, "minus_measured": {"formation energy": 0.241}}], "meta-GGAs": [{"method": "LAK", "program": "VASP 6.6.1", "values": {"formation energy": -2.956}, "minus_measured": {"formation energy": 0.112}, "volume_above_measured_percent": 2.8}, {"method": "MS2", "program": "VASP 6.6.1", "values": {"formation energy": -2.767}, "minus_measured": {"formation energy": 0.301}, "volume_above_measured_percent": -0.3}, {"method": "revTPSS", "program": "VASP 6.6.1", "notes": ["In our tests this functional took one or more elements, which it isn't run on, to energies that seem too low by over 0.1 eV per atom. A compound could do the same."], "values": {"formation energy": -2.774}, "minus_measured": {"formation energy": 0.294}, "volume_above_measured_percent": 0.5}, {"method": "r²SCAN", "program": "our DFT code", "notes": ["Its formation energy is from fcc Sr (space group Fm-3m, ferromagnetic in r²SCAN, unlike the real metal; the moments lower it by about 8 meV per atom) and O₂ molecules."], "values": {"formation energy": -2.976, "cohesive energy": 5.29}, "minus_measured": {"formation energy": 0.092, "cohesive energy": 0.11}, "volume_above_measured_percent": -0.1, "vCPU_hours": 0.0089, "longest_run": "Our DFT code, r²SCAN single point (2 atoms, 7×7×7 k-mesh, spin-polarised): 2 s on 4 vCPUs (Intel Xeon)"}, {"method": "r²SCAN", "program": "VASP 6.6.1", "notes": ["Its formation energy is from fcc Sr (space group Fm-3m, ferromagnetic in r²SCAN, unlike the real metal; the moments lower it by about 8 meV per atom) and O₂ molecules."], "values": {"formation energy": -2.984, "cohesive energy": 5.28}, "minus_measured": {"formation energy": 0.084, "cohesive energy": 0.1}, "volume_above_measured_percent": -0.1}, {"method": "r²SCAN", "program": "ABINIT 10.8.3", "notes": ["Its formation energy is from fcc Sr (space group Fm-3m, ferromagnetic in r²SCAN, unlike the real metal; the moments lower it by about 8 meV per atom) and O₂ molecules.", "With this program's PAW files, the formation energies of some oxides, nitrides and fluorides lay 0.04 to 0.07 eV per atom from another program's in tests."], "values": {"formation energy": -2.979}, "minus_measured": {"formation energy": 0.089}, "volume_above_measured_percent": -0.2}, {"method": "r²SCAN+D3", "program": "our DFT code", "notes": ["Its formation energy is from fcc Sr (space group Fm-3m, ferromagnetic in r²SCAN+D3, unlike the real metal; the moments lower it by about 8 meV per atom) and O₂ molecules."], "values": {"formation energy": -3.048}, "minus_measured": {"formation energy": 0.02}, "volume_above_measured_percent": -1.2, "vCPU_hours": 0.01, "longest_run": "Our DFT code, r²SCAN+D3 relaxation (2 atoms, 7×7×7 k-mesh, 5 steps): 3 s on 4 vCPUs (Intel Xeon)"}, {"method": "r²SCAN+D4", "program": "our DFT code", "notes": ["Its formation energy is from fcc Sr (space group Fm-3m, ferromagnetic in r²SCAN+D4, unlike the real metal; the moments lower it by about 8 meV per atom) and O₂ molecules."], "values": {"formation energy": -3.017}, "minus_measured": {"formation energy": 0.051}, "volume_above_measured_percent": -0.7, "vCPU_hours": 0.0089, "longest_run": "Our DFT code, r²SCAN+D4 single point (2 atoms, 7×7×7 k-mesh, spin-polarised): 2 s on 4 vCPUs (Intel Xeon)"}, {"method": "r²SCAN+rVV10", "program": "our DFT code", "values": {"formation energy": -3.043, "cohesive energy": 5.44}, "minus_measured": {"formation energy": 0.025, "cohesive energy": 0.26}, "volume_above_measured_percent": -1.2, "vCPU_hours": 0.016, "longest_run": "Our DFT code, r²SCAN+rVV10 relaxation (2 atoms, 7×7×7 k-mesh, 5 steps): 5 s on 4 vCPUs (Intel Xeon)", "notes_on_the_results": {"notes": ["Its formation energy is from fcc Sr (space group Fm-3m, ferromagnetic in r²SCAN+rVV10, unlike the real metal; the moments lower it by about 8 meV per atom) and O₂ molecules."]}}, {"method": "SCAN", "program": "VASP 6.6.1", "notes": ["Its formation energy is from fcc Sr (space group Fm-3m, ferromagnetic in SCAN, unlike the real metal) and O₂ molecules."], "values": {"formation energy": -2.992}, "minus_measured": {"formation energy": 0.076}, "volume_above_measured_percent": -1.1}], "hybrid functionals": [{"method": "B3LYP", "program": "our DFT code", "values": {"formation energy": -2.988}, "minus_measured": {"formation energy": 0.08}, "volume_above_measured_percent": 2.4, "vCPU_hours": 0.042, "longest_run": "Our DFT code, B3LYP relaxation (2 atoms, 5×5×5 k-mesh, 4 steps): 5 s on 16 vCPUs (Intel Xeon)"}, {"method": "HSE06", "program": "our DFT code", "values": {"formation energy": -2.761}, "minus_measured": {"formation energy": 0.307}, "volume_above_measured_percent": -0.4, "vCPU_hours": 0.051, "longest_run": "Our DFT code, HSE06 relaxation (2 atoms, 5×5×5 k-mesh, 4 steps): 6 s on 16 vCPUs (Intel Xeon)", "notes_on_the_results": {"notes": ["Its formation energy is from fcc Sr (space group Fm-3m, ferromagnetic in the lowest state that our search found in HSE06, unlike the real metal; the moments lower it by about 5 meV per atom) and O₂ molecules."]}}, {"method": "HSE06", "program": "VASP 6.6.1", "values": {"formation energy": -2.767}, "minus_measured": {"formation energy": 0.301}, "volume_above_measured_percent": -0.3}, {"method": "HSE06+D3", "program": "our DFT code", "values": {"formation energy": -2.962}, "minus_measured": {"formation energy": 0.106}, "volume_above_measured_percent": -4.1, "vCPU_hours": 0.072, "longest_run": "Our DFT code, HSE06+D3 relaxation (2 atoms, 5×5×5 k-mesh, 5 steps): 7 s on 16 vCPUs (Intel Xeon)", "notes_on_the_results": {"notes": ["Its formation energy is from fcc Sr (space group Fm-3m, ferromagnetic in the lowest state that our search found in HSE06+D3, unlike the real metal; the moments lower it by about 5 meV per atom) and O₂ molecules."]}}, {"method": "HSEsol", "program": "our DFT code", "values": {"formation energy": -2.862}, "minus_measured": {"formation energy": 0.206}, "volume_above_measured_percent": -3.3, "vCPU_hours": 0.073, "longest_run": "Our DFT code, HSEsol relaxation (2 atoms, 5×5×5 k-mesh, 5 steps): 8 s on 16 vCPUs (Intel Xeon)", "notes_on_the_results": {"notes": ["Its formation energy is from fcc Sr (space group Fm-3m, ferromagnetic in the lowest state that our search found in HSEsol, unlike the real metal) and O₂ molecules."]}}, {"method": "PBE0", "program": "our DFT code", "values": {"formation energy": -2.792}, "minus_measured": {"formation energy": 0.276}, "volume_above_measured_percent": -0.5, "vCPU_hours": 0.056, "longest_run": "Our DFT code, PBE0 relaxation (2 atoms, 5×5×5 k-mesh, 4 steps): 5 s on 16 vCPUs (Intel Xeon)"}, {"method": "r²SCAN0", "program": "our DFT code", "values": {"formation energy": -2.958}, "minus_measured": {"formation energy": 0.11}, "volume_above_measured_percent": -1.4, "vCPU_hours": 0.05, "longest_run": "Our DFT code, r²SCAN0 relaxation (2 atoms, 5×5×5 k-mesh, 4 steps): 7 s on 16 vCPUs (Intel Xeon)", "notes_on_the_results": {"notes": ["Its formation energy is from fcc Sr (space group Fm-3m, ferromagnetic in the lowest state that our search found in r²SCAN0, unlike the real metal) and O₂ molecules."]}}, {"method": "r²SCANh", "program": "our DFT code", "values": {"formation energy": -2.969}, "minus_measured": {"formation energy": 0.099}, "volume_above_measured_percent": -0.6, "vCPU_hours": 0.073, "longest_run": "Our DFT code, r²SCANh relaxation (2 atoms, 5×5×5 k-mesh, 4 steps): 11 s on 16 vCPUs (Intel Xeon)", "notes_on_the_results": {"notes": ["Its formation energy is from fcc Sr (space group Fm-3m, ferromagnetic in the lowest state that our search found in r²SCANh, unlike the real metal; the moments lower it by about 15 meV per atom) and O₂ molecules."]}}], "the RPA": [{"method": "RPA", "program": "VASP 6.6.1", "structure_from": "r²SCAN", "uncertainty_of_the_calculation": {"formation energy": 0.03, "cohesive energy": 0.05}, "notes": ["The RPA's orbitals, r²SCAN's and not PBEsol's, were chosen here partly because they matched measured energies and volumes slightly better, in tests that may have included this crystal."], "values": {"formation energy": -3.03, "cohesive energy": 5.03}, "minus_measured": {"formation energy": 0.04, "cohesive energy": -0.15}}], "quantum Monte Carlo and coupled clusters": [{"method": "AFQMC", "program": "Our DFT code; VASP 6.6.1", "structure_from": "r²SCAN", "uncertainty_of_the_calculation": {"cohesive energy": 0.06}, "notes": ["Our DFT code calculated the energy by auxiliary-field quantum Monte Carlo (AFQMC) for the structure that r²SCAN relaxed, in a supercell of 8 atoms at one k-point, with a basis made from PBEsol's orbitals. VASP carried it to the infinite crystal by the random-phase approximation (RPA) on Hartree–Fock orbitals."], "values": {"cohesive energy": 5.21}, "minus_measured": {"cohesive energy": 0.03}}, {"method": "diffusion Monte Carlo", "program": "QMCPACK 4.4.0; Quantum ESPRESSO 7.5", "structure_from": "r²SCAN", "uncertainty_of_the_calculation": {"cohesive energy": 0.08}, "values": {"cohesive energy": 5.21}, "minus_measured": {"cohesive energy": 0.03}}]}, "without_a_value": [{"methods": ["AM05 in VASP"], "why": "It ran, and gave no value of this that we count. Its report says: Elemental O couldn't be calculated in AM05, so there is no formation energy."}, {"methods": ["r²SCAN-L in VASP"], "why": "Our set-up doesn't run it."}, {"methods": ["OFR2 in VASP"], "why": "Our set-up doesn't run it."}]}